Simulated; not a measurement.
{"formula": "K2SO4", "space_group": "Pnma", "property": "formation and cohesive energy", "units": {"formation energy": "eV per atom", "cohesive energy": "eV per atom"}, "notes": ["A measured enthalpy of formation is usually for about 298 K, and from the elements in their standard states. It includes zero-point motion and the heat that the compound and its elements take up from 0 K, which a calculated formation energy leaves out.", "The measured volume is a single paper's, mostly at room temperature, and other papers' can differ from it by 1 or 2%.", "The starting structure is a measured one from the Crystallography Open Database, with 28 atoms in the primitive cell.", "A method without structure_from relaxed the crystal itself. Its time sums all of its runs on this crystal, with any search of magnetic orders. A method with structure_from starts from that ground state, whose runs its time leaves out, and so does one with relaxed_again_from, which then relaxes the crystal by its own method. Runs on elements and free atoms, which many crystals share, are mostly left out too. Machines differ, so like runs' times can differ severalfold. K-points are counted before symmetry."], "measured": [{"quantity": "enthalpy of formation", "value": -2.129, "conditions": "taken here to be of the form with space group Pnma", "source": "quoted on the web site chemlab.truman.edu"}, {"quantity": "cohesive energy", "value": 4.28, "conditions": "as an enthalpy, which we made from the first enthalpy of formation above and the elements' measured enthalpies of atomisation at 298 K", "source": "for the elements, Cox et al., CODATA Key Values for Thermodynamics, 1989", "remark": "Vibrations, and the free atoms' spin–orbit coupling, usually put such a value below the cohesive energy that is calculated without them, most of all with light or with heavy elements."}], "calculated": {"the local density approximation": [{"method": "LDA", "program": "our DFT code", "notes": ["Its PAW files were made for PBE, and in tests two programs' LDA formation energies typically differed by 0.01 eV per atom, and by 0.02 in oxides."], "values": {"formation energy": -2.195}, "minus_measured": {"formation energy": -0.066}, "volume_above_measured_percent": -8.8, "vCPU_hours": 0.19, "longest_run": "Our DFT code, LDA relaxation (28 atoms, 24 k-points, 6 steps): 64 s on 4 vCPUs (Intel Xeon)"}], "GGAs": [{"method": "BLYP", "program": "our DFT code", "values": {"formation energy": -1.833}, "minus_measured": {"formation energy": 0.296}, "volume_above_measured_percent": 9.8, "vCPU_hours": 0.3, "longest_run": "Our DFT code, BLYP relaxation (28 atoms, 24 k-points, 16 steps): 2.0 min on 4 vCPUs (AMD EPYC)"}, {"method": "PBE", "program": "our DFT code", "values": {"formation energy": -1.866}, "minus_measured": {"formation energy": 0.263}, "volume_above_measured_percent": 5.8, "vCPU_hours": 0.18, "longest_run": "Our DFT code, PBE relaxation (28 atoms, 24 k-points, 10 steps): 73 s on 4 vCPUs (AMD EPYC)"}, {"method": "PBEsol", "program": "our DFT code", "values": {"formation energy": -1.963}, "minus_measured": {"formation energy": 0.166}, "volume_above_measured_percent": -1.0, "vCPU_hours": 0.19, "longest_run": "Our DFT code, PBEsol relaxation (28 atoms, 24 k-points, 6 steps): 43 s on 4 vCPUs (AMD EPYC)"}, {"method": "revPBE", "program": "our DFT code", "values": {"formation energy": -1.735}, "minus_measured": {"formation energy": 0.394}, "volume_above_measured_percent": 14.6, "vCPU_hours": 0.29, "longest_run": "Our DFT code, revPBE relaxation (28 atoms, 24 k-points, 15 steps): 1.9 min on 4 vCPUs (AMD EPYC)"}, {"method": "RPBE", "program": "our DFT code", "values": {"formation energy": -1.73}, "minus_measured": {"formation energy": 0.399}, "volume_above_measured_percent": 16.1, "vCPU_hours": 0.35, "longest_run": "Our DFT code, RPBE relaxation (28 atoms, 24 k-points, 15 steps): 2.8 min on 4 vCPUs (AMD EPYC)"}], "GGAs with dispersion forces": [{"method": "BEEF-vdW", "program": "VASP 6.6.1", "values": {"formation energy": -1.9}, "minus_measured": {"formation energy": 0.229}, "volume_above_measured_percent": 7.5}, {"method": "optB86b-vdW", "program": "VASP 6.6.1", "values": {"formation energy": -2.009}, "minus_measured": {"formation energy": 0.12}, "volume_above_measured_percent": -1.6}, {"method": "optB88-vdW", "program": "VASP 6.6.1", "values": {"formation energy": -2.032}, "minus_measured": {"formation energy": 0.097}, "volume_above_measured_percent": -1.5}, {"method": "PBE+D3", "program": "our DFT code", "values": {"formation energy": -1.965}, "minus_measured": {"formation energy": 0.164}, "volume_above_measured_percent": 0.3, "vCPU_hours": 0.22, "longest_run": "Our DFT code, PBE+D3 relaxation (28 atoms, 24 k-points, 7 steps): 82 s on 4 vCPUs (AMD EPYC)"}, {"method": "rev-vdW-DF2", "program": "VASP 6.6.1", "values": {"formation energy": -1.982}, "minus_measured": {"formation energy": 0.147}, "volume_above_measured_percent": -1.0}, {"method": "revPBE+D3", "program": "our DFT code", "values": {"formation energy": -1.922}, "minus_measured": {"formation energy": 0.207}, "volume_above_measured_percent": 2.7, "vCPU_hours": 0.17, "longest_run": "Our DFT code, revPBE+D3 relaxation (28 atoms, 24 k-points, 7 steps): 53 s on 4 vCPUs (AMD EPYC)"}, {"method": "rVV10", "program": "VASP 6.6.1", "values": {"formation energy": -1.97}, "minus_measured": {"formation energy": 0.159}, "volume_above_measured_percent": -1.3}, {"method": "vdW-DF-cx", "program": "VASP 6.6.1", "values": {"formation energy": -1.974}, "minus_measured": {"formation energy": 0.155}, "volume_above_measured_percent": -0.1}, {"method": "vdW-DF2", "program": "VASP 6.6.1", "values": {"formation energy": -1.953}, "minus_measured": {"formation energy": 0.176}, "volume_above_measured_percent": 3.7}, {"method": "vdW-DF3-opt2", "program": "VASP 6.6.1", "values": {"formation energy": -2.013}, "minus_measured": {"formation energy": 0.116}, "volume_above_measured_percent": -2.6}], "meta-GGAs": [{"method": "LAK", "program": "VASP 6.6.1", "values": {"formation energy": -2.083}, "minus_measured": {"formation energy": 0.046}, "volume_above_measured_percent": -3.4}, {"method": "MS2", "program": "VASP 6.6.1", "values": {"formation energy": -1.93}, "minus_measured": {"formation energy": 0.199}, "volume_above_measured_percent": -0.2}, {"method": "revTPSS", "program": "VASP 6.6.1", "notes": ["In our tests this functional took one or more elements, which it isn't run on, to energies that seem too low by over 0.1 eV per atom. A compound could do the same."], "values": {"formation energy": -1.864}, "minus_measured": {"formation energy": 0.265}, "volume_above_measured_percent": 3.1}, {"method": "r²SCAN", "program": "our DFT code", "values": {"formation energy": -2.047, "cohesive energy": 4.34}, "minus_measured": {"formation energy": 0.082, "cohesive energy": 0.06}, "volume_above_measured_percent": -1.1, "vCPU_hours": 0.36, "longest_run": "Our DFT code, r²SCAN single point (28 atoms, 24 k-points, spin-polarised): 1.9 min on 4 vCPUs (Intel Xeon)"}, {"method": "r²SCAN", "program": "VASP 6.6.1", "values": {"formation energy": -2.048, "cohesive energy": 4.31}, "minus_measured": {"formation energy": 0.081, "cohesive energy": 0.03}, "volume_above_measured_percent": -1.3}, {"method": "r²SCAN+D3", "program": "our DFT code", "values": {"formation energy": -2.097}, "minus_measured": {"formation energy": 0.032}, "volume_above_measured_percent": -3.5, "vCPU_hours": 0.31, "longest_run": "Our DFT code, r²SCAN+D3 single point (28 atoms, 24 k-points, spin-polarised): 50 s on 4 vCPUs (AMD EPYC)"}, {"method": "r²SCAN+D4", "program": "our DFT code", "values": {"formation energy": -2.076}, "minus_measured": {"formation energy": 0.053}, "volume_above_measured_percent": -2.6, "vCPU_hours": 0.25, "longest_run": "Our DFT code, r²SCAN+D4 single point (28 atoms, 24 k-points, spin-polarised): 45 s on 4 vCPUs (AMD EPYC)"}, {"method": "r²SCAN+rVV10", "program": "our DFT code", "values": {"formation energy": -2.098, "cohesive energy": 4.43}, "minus_measured": {"formation energy": 0.031, "cohesive energy": 0.15}, "volume_above_measured_percent": -3.9, "vCPU_hours": 0.37, "longest_run": "Our DFT code, r²SCAN+rVV10 relaxation (28 atoms, 24 k-points, 7 steps): 39 s on 16 vCPUs (AMD EPYC)"}, {"method": "SCAN", "program": "VASP 6.6.1", "values": {"formation energy": -2.086}, "minus_measured": {"formation energy": 0.043}, "volume_above_measured_percent": -2.8}], "hybrid functionals": [{"method": "B3LYP", "program": "our DFT code", "values": {"formation energy": -1.951}, "minus_measured": {"formation energy": 0.178}, "volume_above_measured_percent": 5.1, "vCPU_hours": 1.6, "longest_run": "Our DFT code, B3LYP relaxation (28 atoms, 8 k-points, 8 steps): 3.7 min on 16 vCPUs (AMD EPYC)"}, {"method": "HSE06", "program": "our DFT code", "values": {"formation energy": -1.943}, "minus_measured": {"formation energy": 0.186}, "volume_above_measured_percent": 2.5, "vCPU_hours": 2.6, "longest_run": "Our DFT code, HSE06 relaxation (28 atoms, 8 k-points, 8 steps): 6.9 min on 16 vCPUs (Intel Xeon)"}, {"method": "HSE06+D3", "program": "our DFT code", "values": {"formation energy": -2.063}, "minus_measured": {"formation energy": 0.066}, "volume_above_measured_percent": -3.9, "vCPU_hours": 2.1, "longest_run": "Our DFT code, HSE06+D3 relaxation (28 atoms, 8 k-points, 6 steps): 5.5 min on 16 vCPUs (Intel Xeon)"}, {"method": "HSEsol", "program": "our DFT code", "values": {"formation energy": -2.024}, "minus_measured": {"formation energy": 0.105}, "volume_above_measured_percent": -2.5, "vCPU_hours": 1.1, "longest_run": "Our DFT code, r²SCAN single point (28 atoms, 24 k-points, spin-polarised): 1.9 min on 4 vCPUs (Intel Xeon)"}, {"method": "PBE0", "program": "our DFT code", "values": {"formation energy": -1.952}, "minus_measured": {"formation energy": 0.177}, "volume_above_measured_percent": 2.4, "vCPU_hours": 2.0, "longest_run": "Our DFT code, PBE0 relaxation (28 atoms, 8 k-points, 8 steps): 4.5 min on 16 vCPUs (AMD EPYC)"}, {"method": "r²SCAN0", "program": "our DFT code", "values": {"formation energy": -2.072}, "minus_measured": {"formation energy": 0.057}, "volume_above_measured_percent": -2.2, "vCPU_hours": 1.4, "longest_run": "Our DFT code, r²SCAN0 relaxation (28 atoms, 8 k-points, 6 steps): 2.5 min on 16 vCPUs (AMD EPYC)"}, {"method": "r²SCANh", "program": "our DFT code", "values": {"formation energy": -2.057}, "minus_measured": {"formation energy": 0.072}, "volume_above_measured_percent": -1.6, "vCPU_hours": 1.7, "longest_run": "Our DFT code, r²SCANh relaxation (28 atoms, 8 k-points, 6 steps): 3.9 min on 16 vCPUs (AMD EPYC)"}]}, "without_a_value": [{"methods": ["AM05 in VASP"], "why": "It ran, and gave no value of this that we count. Its report says: Elemental S couldn't be calculated in AM05, so there is no formation energy."}, {"methods": ["OFR2 in VASP"], "why": "Our set-up doesn't run it."}, {"methods": ["r²SCAN-L in VASP"], "why": "Our set-up doesn't run it."}]}